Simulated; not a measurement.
{"formula": "Ti3SiC2", "space_group": "P6_3/mmc", "property": "Sommerfeld coefficient", "units": {"Sommerfeld coefficient": "mJ/(mol K²)"}, "notes": ["A measured coefficient includes the enhancement of the electrons' mass by phonons and by spin fluctuations.", "The measured volume is a single paper's, mostly at room temperature, and other papers' can differ from it by 1 or 2%.", "A value from a ground state's bands leaves out spin–orbit coupling.", "The starting structure is a measured one from the Crystallography Open Database, with 12 atoms in the primitive cell.", "A method without structure_from relaxed the crystal itself. Its time sums all of its runs on this crystal, with any search of magnetic orders. A method with structure_from starts from that ground state, whose runs its time leaves out, and so does one with relaxed_again_from, which then relaxes the crystal by its own method. Runs on elements and free atoms, which many crystals share, are mostly left out too. Machines differ, so like runs' times can differ severalfold. K-points are counted before symmetry."], "measured": [{"quantity": "Sommerfeld coefficient", "value": 5.21, "conditions": "from 2 to 10 K, by low-temperature calorimetry", "source": "Ho et al., Journal of Applied Physics, 1999"}], "calculated": {"the local density approximation": [{"method": "LDA's bands alone, averaged over about 0.1 eV", "program": "our DFT code", "values": {"Sommerfeld coefficient": 4.87}, "minus_measured": {"Sommerfeld coefficient": -0.34}, "volume_above_measured_percent": -3.5, "magnetic_order": "none", "vCPU_hours": 0.086, "longest_run": "Our DFT code, LDA relaxation (12 atoms, 432 k-points, 6 steps): 24 s on 4 vCPUs (AMD EPYC)"}], "GGAs": [{"method": "AM05's bands alone, averaged over about 0.1 eV", "program": "VASP 6.6.1", "values": {"Sommerfeld coefficient": 4.43}, "minus_measured": {"Sommerfeld coefficient": -0.78}, "volume_above_measured_percent": -1.7, "magnetic_order": "none"}, {"method": "BLYP's bands alone, averaged over about 0.1 eV", "program": "our DFT code", "values": {"Sommerfeld coefficient": 5.48}, "minus_measured": {"Sommerfeld coefficient": 0.27}, "volume_above_measured_percent": 5.4, "magnetic_order": "none", "vCPU_hours": 0.094, "longest_run": "Our DFT code, BLYP relaxation (12 atoms, 432 k-points, 5 steps): 27 s on 4 vCPUs (Intel Xeon)"}, {"method": "PBE's bands alone, averaged over about 0.1 eV", "program": "our DFT code", "values": {"Sommerfeld coefficient": 5.15}, "minus_measured": {"Sommerfeld coefficient": -0.06}, "volume_above_measured_percent": 1.6, "magnetic_order": "none", "vCPU_hours": 0.092, "longest_run": "Our DFT code, PBE relaxation (12 atoms, 432 k-points, 5 steps): 30 s on 4 vCPUs (AMD EPYC)"}, {"method": "PBEsol's bands alone, averaged over about 0.1 eV", "program": "our DFT code", "values": {"Sommerfeld coefficient": 4.94}, "minus_measured": {"Sommerfeld coefficient": -0.27}, "volume_above_measured_percent": -1.3, "magnetic_order": "none", "vCPU_hours": 0.093, "longest_run": "Our DFT code, PBEsol relaxation (12 atoms, 432 k-points, 6 steps): 25 s on 4 vCPUs (AMD EPYC)"}, {"method": "revPBE's bands alone, averaged over about 0.1 eV", "program": "our DFT code", "values": {"Sommerfeld coefficient": 5.23}, "minus_measured": {"Sommerfeld coefficient": 0.02}, "volume_above_measured_percent": 3.0, "magnetic_order": "none", "vCPU_hours": 0.087, "longest_run": "Our DFT code, revPBE relaxation (12 atoms, 432 k-points, 6 steps): 25 s on 4 vCPUs (AMD EPYC)"}, {"method": "RPBE's bands alone, averaged over about 0.1 eV", "program": "our DFT code", "values": {"Sommerfeld coefficient": 5.26}, "minus_measured": {"Sommerfeld coefficient": 0.05}, "volume_above_measured_percent": 3.5, "magnetic_order": "none", "vCPU_hours": 0.097, "longest_run": "Our DFT code, RPBE relaxation (12 atoms, 432 k-points, 6 steps): 25 s on 4 vCPUs (AMD EPYC)"}], "GGAs with dispersion forces": [{"method": "BEEF-vdW's bands alone, averaged over about 0.1 eV", "program": "VASP 6.6.1", "values": {"Sommerfeld coefficient": 4.74}, "minus_measured": {"Sommerfeld coefficient": -0.47}, "volume_above_measured_percent": 1.3, "magnetic_order": "none"}, {"method": "optB86b-vdW's bands alone, averaged over about 0.1 eV", "program": "VASP 6.6.1", "values": {"Sommerfeld coefficient": 4.59}, "minus_measured": {"Sommerfeld coefficient": -0.62}, "volume_above_measured_percent": 0.4, "magnetic_order": "none"}, {"method": "optB88-vdW's bands alone, averaged over about 0.1 eV", "program": "VASP 6.6.1", "values": {"Sommerfeld coefficient": 4.68}, "minus_measured": {"Sommerfeld coefficient": -0.53}, "volume_above_measured_percent": 1.7, "magnetic_order": "none"}, {"method": "PBE+D3's bands alone, averaged over about 0.1 eV", "program": "our DFT code", "values": {"Sommerfeld coefficient": 5.09}, "minus_measured": {"Sommerfeld coefficient": -0.12}, "volume_above_measured_percent": -1.9, "magnetic_order": "none", "vCPU_hours": 0.094, "longest_run": "Our DFT code, PBE+D3 relaxation (12 atoms, 432 k-points, 6 steps): 33 s on 4 vCPUs (Intel Xeon)"}, {"method": "rev-vdW-DF2's bands alone, averaged over about 0.1 eV", "program": "VASP 6.6.1", "values": {"Sommerfeld coefficient": 4.59}, "minus_measured": {"Sommerfeld coefficient": -0.62}, "volume_above_measured_percent": 0.4, "magnetic_order": "none"}, {"method": "revPBE+D3's bands alone, averaged over about 0.1 eV", "program": "our DFT code", "values": {"Sommerfeld coefficient": 5.09}, "minus_measured": {"Sommerfeld coefficient": -0.12}, "volume_above_measured_percent": -3.7, "magnetic_order": "none", "vCPU_hours": 0.11, "longest_run": "Our DFT code, revPBE+D3 relaxation (12 atoms, 432 k-points, 7 steps): 41 s on 4 vCPUs (AMD EPYC)"}, {"method": "rVV10's bands alone, averaged over about 0.1 eV", "program": "VASP 6.6.1", "values": {"Sommerfeld coefficient": 4.75}, "minus_measured": {"Sommerfeld coefficient": -0.46}, "volume_above_measured_percent": 2.9, "magnetic_order": "none"}, {"method": "vdW-DF-cx's bands alone, averaged over about 0.1 eV", "program": "VASP 6.6.1", "values": {"Sommerfeld coefficient": 4.53}, "minus_measured": {"Sommerfeld coefficient": -0.68}, "volume_above_measured_percent": -0.4, "magnetic_order": "none"}, {"method": "vdW-DF2's bands alone, averaged over about 0.1 eV", "program": "VASP 6.6.1", "values": {"Sommerfeld coefficient": 5.02}, "minus_measured": {"Sommerfeld coefficient": -0.19}, "volume_above_measured_percent": 7.0, "magnetic_order": "none"}, {"method": "vdW-DF3-opt2's bands alone, averaged over about 0.1 eV", "program": "VASP 6.6.1", "values": {"Sommerfeld coefficient": 4.57}, "minus_measured": {"Sommerfeld coefficient": -0.64}, "volume_above_measured_percent": 0.1, "magnetic_order": "none"}], "meta-GGAs": [{"method": "LAK's bands alone, averaged over about 0.1 eV", "program": "VASP 6.6.1", "values": {"Sommerfeld coefficient": 4.49}, "minus_measured": {"Sommerfeld coefficient": -0.72}, "volume_above_measured_percent": 2.4, "magnetic_order": "none"}, {"method": "MS2's bands alone, averaged over about 0.1 eV", "program": "VASP 6.6.1", "values": {"Sommerfeld coefficient": 4.44}, "minus_measured": {"Sommerfeld coefficient": -0.77}, "volume_above_measured_percent": 0.4, "magnetic_order": "none"}, {"method": "OFR2's bands alone, averaged over about 0.1 eV", "program": "VASP 6.6.1", "values": {"Sommerfeld coefficient": 4.55}, "minus_measured": {"Sommerfeld coefficient": -0.66}, "volume_above_measured_percent": 0.2, "magnetic_order": "none"}, {"method": "revTPSS's bands alone, averaged over about 0.1 eV", "program": "VASP 6.6.1", "values": {"Sommerfeld coefficient": 4.47}, "minus_measured": {"Sommerfeld coefficient": -0.74}, "volume_above_measured_percent": -0.1, "magnetic_order": "none"}, {"method": "r²SCAN's bands alone, averaged over about 0.1 eV", "program": "our DFT code", "values": {"Sommerfeld coefficient": 5.03}, "minus_measured": {"Sommerfeld coefficient": -0.18}, "volume_above_measured_percent": 0.9, "magnetic_order": "none", "vCPU_hours": 0.15, "longest_run": "Our DFT code, r²SCAN single point (12 atoms, 288 k-points, spin-polarised, light settings): 25 s on 4 vCPUs (Intel Xeon)"}, {"method": "r²SCAN's bands alone, averaged over about 0.1 eV", "program": "VASP 6.6.1", "values": {"Sommerfeld coefficient": 4.46}, "minus_measured": {"Sommerfeld coefficient": -0.75}, "volume_above_measured_percent": 1.0, "magnetic_order": "none"}, {"method": "r²SCAN+D3's bands alone, averaged over about 0.1 eV", "program": "our DFT code", "values": {"Sommerfeld coefficient": 4.99}, "minus_measured": {"Sommerfeld coefficient": -0.22}, "volume_above_measured_percent": -0.6, "magnetic_order": "none", "vCPU_hours": 0.15, "longest_run": "Our DFT code, r²SCAN+D3 single point (12 atoms, 288 k-points, spin-polarised, light settings): 26 s on 4 vCPUs (AMD EPYC)"}, {"method": "r²SCAN+D4's bands alone, averaged over about 0.1 eV", "program": "our DFT code", "values": {"Sommerfeld coefficient": 5.01}, "minus_measured": {"Sommerfeld coefficient": -0.2}, "volume_above_measured_percent": 0.2, "magnetic_order": "none", "vCPU_hours": 0.2, "longest_run": "Our DFT code, r²SCAN+D4 single point (12 atoms, 288 k-points, spin-polarised, light settings): 26 s on 4 vCPUs (AMD EPYC)"}, {"method": "r²SCAN+rVV10's bands alone, averaged over about 0.1 eV", "program": "our DFT code", "values": {"Sommerfeld coefficient": 5.0}, "minus_measured": {"Sommerfeld coefficient": -0.21}, "volume_above_measured_percent": 0.4, "magnetic_order": "none", "vCPU_hours": 0.25, "longest_run": "Our DFT code, r²SCAN+rVV10 single point (12 atoms, 128 k-points, spin-polarised): 33 s on 4 vCPUs (AMD EPYC)"}, {"method": "SCAN's bands alone, averaged over about 0.1 eV", "program": "VASP 6.6.1", "values": {"Sommerfeld coefficient": 4.4}, "minus_measured": {"Sommerfeld coefficient": -0.81}, "volume_above_measured_percent": 0.3, "magnetic_order": "none"}]}}